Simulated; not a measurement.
{"formula": "HoVO4", "space_group": "I4_1/amd", "property": "cell", "units": {"volume": "Å³ per atom", "a": "Å", "c": "Å"}, "notes": ["The measured volume is a single paper's, mostly at room temperature, and other papers' can differ from it by 1 or 2%.", "A calculated cell leaves out zero-point and thermal expansion, unless its method names them.", "The starting structure is a measured one from the Crystallography Open Database, with 12 atoms in the primitive cell.", "Our PAW files hold the 4f electrons of Ho in the core, as those of a trivalent ion, so its 4f moments and levels are left out unless a method treats that shell by name.", "The ground states with a U are in PBE+U (U = 2.4 eV on V).", "A method without structure_from relaxed the crystal itself. Its time sums all of its runs on this crystal, with any search of magnetic orders. A method with structure_from starts from that ground state, whose runs its time leaves out, and so does one with relaxed_again_from, which then relaxes the crystal by its own method. Runs on elements and free atoms, which many crystals share, are mostly left out too. Machines differ, so like runs' times can differ severalfold. K-points are counted before symmetry."], "measured": [{"quantity": "volume", "value": 13.3, "conditions": "at an unlisted temperature", "source": "Fuess and Kallel, Journal of Solid State Chemistry 5, 11, 1972; COD 1526061"}, {"quantity": "a", "value": 7.121, "conditions": "at an unlisted temperature", "source": "Fuess and Kallel, Journal of Solid State Chemistry 5, 11, 1972; COD 1526061"}, {"quantity": "c", "value": 6.293, "conditions": "at an unlisted temperature", "source": "Fuess and Kallel, Journal of Solid State Chemistry 5, 11, 1972; COD 1526061"}], "calculated": {"the local density approximation": [{"method": "LDA", "program": "our DFT code", "values": {"volume": 12.57, "a": 7.002, "c": 6.153}, "minus_measured": {"volume": -0.73, "a": -0.119, "c": -0.14}, "volume_above_measured_percent": -5.5, "vCPU_hours": 0.037, "longest_run": "Our DFT code, LDA relaxation (12 atoms, 4×4×4 k-mesh, 5 steps): 13 s on 4 vCPUs (Intel Xeon)"}], "GGAs": [{"method": "AM05", "program": "VASP 6.6.1", "values": {"volume": 13.03, "a": 7.095, "c": 6.215}, "minus_measured": {"volume": -0.27, "a": -0.026, "c": -0.078}, "volume_above_measured_percent": -2.0}, {"method": "BLYP", "program": "our DFT code", "values": {"volume": 13.82, "a": 7.225, "c": 6.355}, "minus_measured": {"volume": 0.52, "a": 0.104, "c": 0.062}, "volume_above_measured_percent": 4.0, "vCPU_hours": 0.044, "longest_run": "Our DFT code, BLYP relaxation (12 atoms, 4×4×4 k-mesh, 7 steps): 18 s on 4 vCPUs (AMD EPYC)"}, {"method": "PBE", "program": "our DFT code", "values": {"volume": 13.44, "a": 7.163, "c": 6.288}, "minus_measured": {"volume": 0.14, "a": 0.042, "c": -0.005}, "volume_above_measured_percent": 1.1, "vCPU_hours": 0.049, "longest_run": "Our DFT code, PBE relaxation (12 atoms, 4×4×4 k-mesh, 6 steps): 18 s on 4 vCPUs (AMD EPYC)"}, {"method": "PBEsol", "program": "our DFT code", "values": {"volume": 12.96, "a": 7.077, "c": 6.21}, "minus_measured": {"volume": -0.34, "a": -0.044, "c": -0.083}, "volume_above_measured_percent": -2.5, "vCPU_hours": 0.031, "longest_run": "Our DFT code, PBEsol relaxation (12 atoms, 4×4×4 k-mesh, 6 steps): 10 s on 4 vCPUs (AMD EPYC)"}, {"method": "revPBE", "program": "our DFT code", "values": {"volume": 13.74, "a": 7.22, "c": 6.324}, "minus_measured": {"volume": 0.44, "a": 0.099, "c": 0.031}, "volume_above_measured_percent": 3.3, "vCPU_hours": 0.034, "longest_run": "Our DFT code, revPBE relaxation (12 atoms, 4×4×4 k-mesh, 6 steps): 10 s on 4 vCPUs (AMD EPYC)"}, {"method": "RPBE", "program": "our DFT code", "values": {"volume": 13.85, "a": 7.242, "c": 6.338}, "minus_measured": {"volume": 0.55, "a": 0.121, "c": 0.045}, "volume_above_measured_percent": 4.2, "vCPU_hours": 0.042, "longest_run": "Our DFT code, RPBE relaxation (12 atoms, 4×4×4 k-mesh, 7 steps): 19 s on 4 vCPUs (AMD EPYC)"}, {"method": "PBEsol, at 300 K with vibrations, on the crystal relaxed again in that", "program": "Our DFT code; the learned potential PET-OMat; the learned potential PET-MAD", "relaxed_again_from": "r²SCAN", "calculation": "quasi-harmonic phonons", "caution": "Some of these results are doubtful; see the notes after them.", "values": {"volume": 13.05}, "details": {"volume": "and 12.96 without them"}, "minus_measured": {"volume": -0.25}, "vCPU_hours": 3.4, "longest_run": "Our DFT code, PBEsol single point (24 atoms, 60 k-points): 51 s on 4 vCPUs (Intel Xeon)", "notes_on_the_results": {"notes": ["In DFT the crystal is stable at the wavevectors that were calculated, at the volume that it has at rest. But in the learned potential PET-OMat, which relaxes the structure in place of DFT, the crystal has an imaginary mode of 36i cm⁻¹ at rest or under a slight strain."]}}], "GGAs with dispersion forces": [{"method": "BEEF-vdW", "program": "VASP 6.6.1", "values": {"volume": 13.62, "a": 7.189, "c": 6.324}, "minus_measured": {"volume": 0.32, "a": 0.068, "c": 0.031}, "volume_above_measured_percent": 2.4}, {"method": "optB86b-vdW", "program": "VASP 6.6.1", "values": {"volume": 13.18, "a": 7.107, "c": 6.262}, "minus_measured": {"volume": -0.12, "a": -0.014, "c": -0.031}, "volume_above_measured_percent": -0.9}, {"method": "optB88-vdW", "program": "VASP 6.6.1", "values": {"volume": 13.3, "a": 7.125, "c": 6.287}, "minus_measured": {"volume": 0.0, "a": 0.004, "c": -0.006}, "volume_above_measured_percent": 0.0}, {"method": "PBE+D3", "program": "our DFT code", "values": {"volume": 13.2, "a": 7.111, "c": 6.265}, "minus_measured": {"volume": -0.1, "a": -0.01, "c": -0.028}, "volume_above_measured_percent": -0.7, "vCPU_hours": 0.052, "longest_run": "Our DFT code, PBE+D3 relaxation (12 atoms, 4×4×4 k-mesh, 8 steps): 23 s on 4 vCPUs (AMD EPYC)"}, {"method": "rev-vdW-DF2", "program": "VASP 6.6.1", "values": {"volume": 13.21, "a": 7.113, "c": 6.267}, "minus_measured": {"volume": -0.09, "a": -0.008, "c": -0.026}, "volume_above_measured_percent": -0.6}, {"method": "revPBE+D3", "program": "our DFT code", "values": {"volume": 13.25, "a": 7.115, "c": 6.281}, "minus_measured": {"volume": -0.05, "a": -0.006, "c": -0.012}, "volume_above_measured_percent": -0.4, "vCPU_hours": 0.049, "longest_run": "Our DFT code, revPBE+D3 relaxation (12 atoms, 4×4×4 k-mesh, 7 steps): 20 s on 4 vCPUs (AMD EPYC)"}, {"method": "rVV10", "program": "VASP 6.6.1", "values": {"volume": 13.54, "a": 7.161, "c": 6.335}, "minus_measured": {"volume": 0.24, "a": 0.04, "c": 0.042}, "volume_above_measured_percent": 1.8}, {"method": "vdW-DF-cx", "program": "VASP 6.6.1", "values": {"volume": 13.07, "a": 7.091, "c": 6.239}, "minus_measured": {"volume": -0.23, "a": -0.03, "c": -0.054}, "volume_above_measured_percent": -1.7}, {"method": "vdW-DF2", "program": "VASP 6.6.1", "values": {"volume": 14.05, "a": 7.244, "c": 6.424}, "minus_measured": {"volume": 0.75, "a": 0.123, "c": 0.131}, "volume_above_measured_percent": 5.6}, {"method": "vdW-DF3-opt2", "program": "VASP 6.6.1", "values": {"volume": 13.15, "a": 7.101, "c": 6.257}, "minus_measured": {"volume": -0.15, "a": -0.02, "c": -0.036}, "volume_above_measured_percent": -1.1}], "meta-GGAs": [{"method": "LAK", "program": "VASP 6.6.1", "values": {"volume": 13.37, "a": 7.125, "c": 6.319}, "minus_measured": {"volume": 0.07, "a": 0.004, "c": 0.026}, "volume_above_measured_percent": 0.5}, {"method": "MS2", "program": "VASP 6.6.1", "values": {"volume": 13.01, "a": 7.077, "c": 6.236}, "minus_measured": {"volume": -0.29, "a": -0.044, "c": -0.057}, "volume_above_measured_percent": -2.1}, {"method": "revTPSS", "program": "VASP 6.6.1", "values": {"volume": 13.23, "a": 7.123, "c": 6.258}, "minus_measured": {"volume": -0.07, "a": 0.002, "c": -0.035}, "volume_above_measured_percent": -0.5}, {"method": "r²SCAN", "program": "our DFT code", "values": {"volume": 13.09, "a": 7.09, "c": 6.25}, "minus_measured": {"volume": -0.21, "a": -0.031, "c": -0.043}, "volume_above_measured_percent": -1.5, "vCPU_hours": 0.059, "longest_run": "Our DFT code, r²SCAN single point (12 atoms, 256 k-points): 13 s on 4 vCPUs (AMD EPYC)"}, {"method": "r²SCAN", "program": "VASP 6.6.1", "values": {"volume": 13.11, "a": 7.091, "c": 6.258}, "minus_measured": {"volume": -0.19, "a": -0.03, "c": -0.035}, "volume_above_measured_percent": -1.4}, {"method": "r²SCAN+D3", "program": "our DFT code", "values": {"volume": 12.99, "a": 7.069, "c": 6.239}, "minus_measured": {"volume": -0.31, "a": -0.052, "c": -0.054}, "volume_above_measured_percent": -2.3, "vCPU_hours": 0.049, "longest_run": "Our DFT code, r²SCAN+D3 relaxation (12 atoms, 4×4×4 k-mesh, 6 steps): 9 s on 4 vCPUs (AMD EPYC)"}, {"method": "r²SCAN+D4", "program": "our DFT code", "values": {"volume": 13.0, "a": 7.072, "c": 6.241}, "minus_measured": {"volume": -0.3, "a": -0.049, "c": -0.052}, "volume_above_measured_percent": -2.2, "vCPU_hours": 0.051, "longest_run": "Our DFT code, r²SCAN+D4 relaxation (12 atoms, 4×4×4 k-mesh, 6 steps): 12 s on 4 vCPUs (AMD EPYC)"}, {"method": "r²SCAN+rVV10", "program": "our DFT code", "values": {"volume": 12.97, "a": 7.064, "c": 6.239}, "minus_measured": {"volume": -0.33, "a": -0.057, "c": -0.054}, "volume_above_measured_percent": -2.4, "vCPU_hours": 0.056, "longest_run": "Our DFT code, r²SCAN+rVV10 relaxation (12 atoms, 4×4×4 k-mesh, 6 steps): 13 s on 4 vCPUs (AMD EPYC)"}, {"method": "SCAN", "program": "VASP 6.6.1", "values": {"volume": 12.96, "a": 7.058, "c": 6.243}, "minus_measured": {"volume": -0.34, "a": -0.063, "c": -0.05}, "volume_above_measured_percent": -2.5}, {"method": "r²SCAN, at 300 K with vibrations", "program": "Our DFT code; the learned potential PET-OMat; the learned potential PET-MAD", "structure_from": "r²SCAN", "calculation": "quasi-harmonic phonons", "caution": "Some of these results are doubtful; see the notes after them.", "values": {"volume": 13.18}, "details": {"volume": "and 13.09 without them"}, "minus_measured": {"volume": -0.12}, "vCPU_hours": 6.2, "longest_run": "Our DFT code, r²SCAN single point (48 atoms, 24 k-points): 94 s on 16 vCPUs (Intel Xeon)", "notes_on_the_results": {"notes": ["In DFT the crystal is stable at the wavevectors that were calculated, at the volume that it has at rest. But in the learned potential PET-OMat, which relaxes the structure in place of DFT, the crystal has an imaginary mode of 36i cm⁻¹ at rest or under a slight strain."]}}], "functionals with a Hubbard U": [{"method": "PBE+U", "program": "our DFT code", "values": {"volume": 13.46, "a": 7.162, "c": 6.299}, "minus_measured": {"volume": 0.16, "a": 0.041, "c": 0.006}, "volume_above_measured_percent": 1.2, "vCPU_hours": 0.071, "longest_run": "Our DFT code, PBE+U relaxation (12 atoms, 4×4×4 k-mesh, 7 steps): 23 s on 4 vCPUs (Intel Xeon)"}], "hybrid functionals": [{"method": "B3LYP", "program": "our DFT code", "values": {"volume": 13.41, "a": 7.149, "c": 6.299}, "minus_measured": {"volume": 0.11, "a": 0.028, "c": 0.006}, "volume_above_measured_percent": 0.9, "vCPU_hours": 0.42, "longest_run": "Our DFT code, B3LYP relaxation (12 atoms, 3×3×3 k-mesh, 5 steps): 60 s on 16 vCPUs (Intel Xeon)"}, {"method": "HSE06", "program": "our DFT code", "values": {"volume": 13.08, "a": 7.095, "c": 6.235}, "minus_measured": {"volume": -0.22, "a": -0.026, "c": -0.058}, "volume_above_measured_percent": -1.6, "vCPU_hours": 0.36, "longest_run": "Our DFT code, HSE06 relaxation (12 atoms, 3×3×3 k-mesh, 4 steps): 40 s on 16 vCPUs (AMD EPYC)"}, {"method": "HSE06+D3", "program": "our DFT code", "values": {"volume": 12.8, "a": 7.037, "c": 6.205}, "minus_measured": {"volume": -0.5, "a": -0.084, "c": -0.088}, "volume_above_measured_percent": -3.7, "vCPU_hours": 0.71, "longest_run": "Our DFT code, HSE06+D3 relaxation (12 atoms, 3×3×3 k-mesh, 5 steps): 2.0 min on 16 vCPUs (Intel Xeon)"}, {"method": "HSEsol", "program": "our DFT code", "values": {"volume": 12.75, "a": 7.032, "c": 6.187}, "minus_measured": {"volume": -0.55, "a": -0.089, "c": -0.106}, "volume_above_measured_percent": -4.1, "vCPU_hours": 0.83, "longest_run": "Our DFT code, HSEsol relaxation (12 atoms, 3×3×3 k-mesh, 5 steps): 2.1 min on 16 vCPUs (Intel Xeon)"}, {"method": "PBE0", "program": "our DFT code", "values": {"volume": 13.07, "a": 7.093, "c": 6.235}, "minus_measured": {"volume": -0.23, "a": -0.028, "c": -0.058}, "volume_above_measured_percent": -1.7, "vCPU_hours": 0.36, "longest_run": "Our DFT code, PBE0 relaxation (12 atoms, 3×3×3 k-mesh, 4 steps): 41 s on 16 vCPUs (AMD EPYC)"}, {"method": "r²SCAN0", "program": "our DFT code", "values": {"volume": 12.88, "a": 7.05, "c": 6.22}, "minus_measured": {"volume": -0.42, "a": -0.071, "c": -0.073}, "volume_above_measured_percent": -3.1, "vCPU_hours": 0.53, "longest_run": "Our DFT code, r²SCAN0 relaxation (12 atoms, 3×3×3 k-mesh, 6 steps): 72 s on 16 vCPUs (Intel Xeon)"}, {"method": "r²SCANh", "program": "our DFT code", "values": {"volume": 13.0, "a": 7.072, "c": 6.236}, "minus_measured": {"volume": -0.3, "a": -0.049, "c": -0.057}, "volume_above_measured_percent": -2.3, "vCPU_hours": 0.41, "longest_run": "Our DFT code, r²SCANh relaxation (12 atoms, 3×3×3 k-mesh, 5 steps): 62 s on 16 vCPUs (AMD EPYC)"}]}, "without_a_value": [{"methods": ["OFR2 in VASP"], "why": "Our set-up doesn't run it."}, {"methods": ["AFQMC on the volume, on r²SCAN in our DFT code"], "why": "Our set-up doesn't run it: AFQMC isn't set up for Ho, for want of an atomic dataset with which its Hartree–Fock and RPA parts are known to be sound."}]}